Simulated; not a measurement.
{"formula": "Er", "space_group": "P6_3/mmc", "property": "cell", "units": {"volume": "Å³ per atom", "a": "Å", "c": "Å"}, "notes": ["The measured volume is a single paper's, mostly at room temperature, and other papers' can differ from it by 1 or 2%.", "A calculated cell leaves out zero-point and thermal expansion, unless its method names them.", "The starting structure is a measured one from the Crystallography Open Database, with 2 atoms in the primitive cell.", "Our PAW files hold the 4f electrons of Er in the core, as those of a trivalent ion, so its 4f moments and levels are left out unless a method treats that shell by name.", "Each ground state has the lowest of a few collinear magnetic orders, which needn't be the real crystal's.", "A method without structure_from relaxed the crystal itself. Its time sums all of its runs on this crystal, with any search of magnetic orders. A method with structure_from starts from that ground state, whose runs its time leaves out, and so does one with relaxed_again_from, which then relaxes the crystal by its own method. Runs on elements and free atoms, which many crystals share, are mostly left out too. Machines differ, so like runs' times can differ severalfold. K-points are counted before symmetry."], "measured": [{"quantity": "volume", "value": 30.64, "conditions": "at an unlisted temperature", "source": "Spedding et al., Acta Crystallographica, 1956; COD 9010995"}, {"quantity": "a", "value": 3.559, "conditions": "at an unlisted temperature", "source": "Spedding et al., Acta Crystallographica, 1956; COD 9010995"}, {"quantity": "c", "value": 5.587, "conditions": "at an unlisted temperature", "source": "Spedding et al., Acta Crystallographica, 1956; COD 9010995"}], "calculated": {"the local density approximation": [{"method": "LDA", "program": "our DFT code", "values": {"volume": 27.56, "a": 3.444, "c": 5.365}, "minus_measured": {"volume": -3.08, "a": -0.115, "c": -0.222}, "volume_above_measured_percent": -10.1, "magnetic_order": "none", "vCPU_hours": 0.05, "longest_run": "Our DFT code, LDA relaxation (2 atoms, 4,693 k-points, 4 steps): 10 s on 4 vCPUs (AMD EPYC)"}], "GGAs": [{"method": "AM05", "program": "VASP 6.6.1", "values": {"volume": 29.49, "a": 3.526, "c": 5.477}, "minus_measured": {"volume": -1.15, "a": -0.033, "c": -0.11}, "volume_above_measured_percent": -3.8, "magnetic_order": "none"}, {"method": "BLYP", "program": "our DFT code", "values": {"volume": 31.7, "a": 3.616, "c": 5.598}, "minus_measured": {"volume": 1.06, "a": 0.057, "c": 0.011}, "volume_above_measured_percent": 3.5, "magnetic_order": "none", "vCPU_hours": 0.043, "longest_run": "Our DFT code, BLYP single point (4 atoms, 576 k-points, spin-polarised, light settings): 7 s on 4 vCPUs (AMD EPYC)"}, {"method": "PBE", "program": "our DFT code", "values": {"volume": 30.89, "a": 3.583, "c": 5.558}, "minus_measured": {"volume": 0.25, "a": 0.024, "c": -0.029}, "volume_above_measured_percent": 0.8, "magnetic_order": "none", "vCPU_hours": 0.057, "longest_run": "Our DFT code, PBE single point (4 atoms, 576 k-points, spin-polarised, light settings): 14 s on 4 vCPUs (AMD EPYC)"}, {"method": "PBEsol", "program": "our DFT code", "values": {"volume": 29.19, "a": 3.517, "c": 5.452}, "minus_measured": {"volume": -1.45, "a": -0.042, "c": -0.135}, "volume_above_measured_percent": -4.7, "magnetic_order": "none", "vCPU_hours": 0.051, "longest_run": "Our DFT code, PBEsol single point (4 atoms, 576 k-points, spin-polarised, light settings): 13 s on 4 vCPUs (AMD EPYC)"}, {"method": "revPBE", "program": "our DFT code", "values": {"volume": 31.87, "a": 3.619, "c": 5.62}, "minus_measured": {"volume": 1.23, "a": 0.06, "c": 0.033}, "volume_above_measured_percent": 4.0, "magnetic_order": "none", "vCPU_hours": 0.05, "longest_run": "Our DFT code, revPBE single point (4 atoms, 576 k-points, spin-polarised, light settings): 9 s on 4 vCPUs (AMD EPYC)"}, {"method": "RPBE", "program": "our DFT code", "values": {"volume": 32.24, "a": 3.632, "c": 5.644}, "minus_measured": {"volume": 1.6, "a": 0.073, "c": 0.057}, "volume_above_measured_percent": 5.2, "magnetic_order": "none", "vCPU_hours": 0.049, "longest_run": "Our DFT code, RPBE single point (4 atoms, 576 k-points, spin-polarised, light settings): 11 s on 4 vCPUs (AMD EPYC)"}], "GGAs with dispersion forces": [{"method": "BEEF-vdW", "program": "VASP 6.6.1", "values": {"volume": 30.74, "a": 3.574, "c": 5.558}, "minus_measured": {"volume": 0.1, "a": 0.015, "c": -0.029}, "volume_above_measured_percent": 0.3, "magnetic_order": "none"}, {"method": "optB86b-vdW", "program": "VASP 6.6.1", "values": {"volume": 29.64, "a": 3.534, "c": 5.481}, "minus_measured": {"volume": -1.0, "a": -0.025, "c": -0.106}, "volume_above_measured_percent": -3.3, "magnetic_order": "none"}, {"method": "optB88-vdW", "program": "VASP 6.6.1", "values": {"volume": 29.88, "a": 3.544, "c": 5.494}, "minus_measured": {"volume": -0.76, "a": -0.015, "c": -0.093}, "volume_above_measured_percent": -2.5, "magnetic_order": "none"}, {"method": "PBE+D3", "program": "our DFT code", "values": {"volume": 29.65, "a": 3.534, "c": 5.483}, "minus_measured": {"volume": -0.99, "a": -0.025, "c": -0.104}, "volume_above_measured_percent": -3.3, "magnetic_order": "none", "vCPU_hours": 0.053, "longest_run": "Our DFT code, PBE+D3 single point (4 atoms, 576 k-points, spin-polarised, light settings): 11 s on 4 vCPUs (AMD EPYC)"}, {"method": "rev-vdW-DF2", "program": "VASP 6.6.1", "values": {"volume": 29.68, "a": 3.535, "c": 5.484}, "minus_measured": {"volume": -0.96, "a": -0.024, "c": -0.103}, "volume_above_measured_percent": -3.1, "magnetic_order": "none"}, {"method": "revPBE+D3", "program": "our DFT code", "values": {"volume": 29.67, "a": 3.534, "c": 5.485}, "minus_measured": {"volume": -0.97, "a": -0.025, "c": -0.102}, "volume_above_measured_percent": -3.2, "magnetic_order": "none", "vCPU_hours": 0.057, "longest_run": "Our DFT code, revPBE+D3 single point (4 atoms, 576 k-points, spin-polarised, light settings): 14 s on 4 vCPUs (AMD EPYC)"}, {"method": "rVV10", "program": "VASP 6.6.1", "values": {"volume": 30.81, "a": 3.575, "c": 5.566}, "minus_measured": {"volume": 0.17, "a": 0.016, "c": -0.021}, "volume_above_measured_percent": 0.5, "magnetic_order": "none"}, {"method": "vdW-DF-cx", "program": "VASP 6.6.1", "values": {"volume": 29.28, "a": 3.519, "c": 5.46}, "minus_measured": {"volume": -1.36, "a": -0.04, "c": -0.127}, "volume_above_measured_percent": -4.4, "magnetic_order": "none"}, {"method": "vdW-DF2", "program": "VASP 6.6.1", "values": {"volume": 32.03, "a": 3.623, "c": 5.634}, "minus_measured": {"volume": 1.39, "a": 0.064, "c": 0.047}, "volume_above_measured_percent": 4.5, "magnetic_order": "none"}, {"method": "vdW-DF3-opt2", "program": "VASP 6.6.1", "values": {"volume": 29.47, "a": 3.527, "c": 5.472}, "minus_measured": {"volume": -1.17, "a": -0.032, "c": -0.115}, "volume_above_measured_percent": -3.8, "magnetic_order": "none"}], "meta-GGAs": [{"method": "LAK", "program": "VASP 6.6.1", "values": {"volume": 32.71, "a": 3.602, "c": 5.82}, "minus_measured": {"volume": 2.07, "a": 0.043, "c": 0.233}, "volume_above_measured_percent": 6.7, "magnetic_order": "ferromagnetic"}, {"method": "MS2", "program": "VASP 6.6.1", "values": {"volume": 29.4, "a": 3.526, "c": 5.46}, "minus_measured": {"volume": -1.24, "a": -0.033, "c": -0.127}, "volume_above_measured_percent": -4.1, "magnetic_order": "none"}, {"method": "OFR2", "program": "VASP 6.6.1", "values": {"volume": 29.99, "a": 3.549, "c": 5.499}, "minus_measured": {"volume": -0.65, "a": -0.01, "c": -0.088}, "volume_above_measured_percent": -2.1, "magnetic_order": "none"}, {"method": "revTPSS", "program": "VASP 6.6.1", "values": {"volume": 29.61, "a": 3.531, "c": 5.484}, "minus_measured": {"volume": -1.03, "a": -0.028, "c": -0.103}, "volume_above_measured_percent": -3.4, "magnetic_order": "none"}, {"method": "r²SCAN", "program": "our DFT code", "values": {"volume": 31.06, "a": 3.551, "c": 5.689}, "minus_measured": {"volume": 0.42, "a": -0.008, "c": 0.102}, "volume_above_measured_percent": 1.4, "magnetic_order": "ferromagnetic", "vCPU_hours": 3.3, "longest_run": "Our DFT code, r²SCAN single point (4 atoms, 576 k-points, spin-polarised, light settings): 87 s on 16 vCPUs (Intel Xeon)"}, {"method": "r²SCAN", "program": "VASP 6.6.1", "values": {"volume": 31.16, "a": 3.553, "c": 5.7}, "minus_measured": {"volume": 0.52, "a": -0.006, "c": 0.113}, "volume_above_measured_percent": 1.7, "magnetic_order": "ferromagnetic"}, {"method": "r²SCAN+D3", "program": "our DFT code", "values": {"volume": 30.49, "a": 3.531, "c": 5.649}, "minus_measured": {"volume": -0.15, "a": -0.028, "c": 0.062}, "volume_above_measured_percent": -0.5, "magnetic_order": "ferromagnetic", "vCPU_hours": 0.97, "longest_run": "Our DFT code, r²SCAN+D3 relaxation (2 atoms, 4,332 k-points, spin-polarised, 6 steps): 72 s on 16 vCPUs (AMD EPYC)"}, {"method": "r²SCAN+D4", "program": "our DFT code", "values": {"volume": 30.87, "a": 3.544, "c": 5.675}, "minus_measured": {"volume": 0.23, "a": -0.015, "c": 0.088}, "volume_above_measured_percent": 0.7, "magnetic_order": "ferromagnetic", "vCPU_hours": 2.6, "longest_run": "Our DFT code, r²SCAN+D4 single point (4 atoms, 576 k-points, spin-polarised, light settings): 77 s on 16 vCPUs (Intel Xeon)"}, {"method": "r²SCAN+rVV10", "program": "our DFT code", "values": {"volume": 30.51, "a": 3.531, "c": 5.65}, "minus_measured": {"volume": -0.13, "a": -0.028, "c": 0.063}, "volume_above_measured_percent": -0.4, "magnetic_order": "ferromagnetic", "vCPU_hours": 1.0, "longest_run": "Our DFT code, r²SCAN+rVV10 relaxation (2 atoms, 4,332 k-points, spin-polarised, 6 steps): 66 s on 16 vCPUs (Intel Xeon)"}, {"method": "SCAN", "program": "VASP 6.6.1", "values": {"volume": 29.86, "a": 3.526, "c": 5.545}, "minus_measured": {"volume": -0.78, "a": -0.033, "c": -0.042}, "volume_above_measured_percent": -2.6, "magnetic_order": "ferromagnetic"}], "hybrid functionals": [{"method": "B3LYP", "program": "our DFT code", "values": {"volume": 32.07, "a": 3.594, "c": 5.733}, "minus_measured": {"volume": 1.43, "a": 0.035, "c": 0.146}, "volume_above_measured_percent": 4.7, "magnetic_order": "ferromagnetic, undecided", "vCPU_hours": 32, "longest_run": "Our DFT code, B3LYP relaxation (4 atoms, 484 k-points, spin-polarised, 4 steps): 44 min on 16 vCPUs (Intel Xeon)"}, {"method": "HSE06", "program": "our DFT code", "values": {"volume": 31.87, "a": 3.576, "c": 5.756}, "minus_measured": {"volume": 1.23, "a": 0.017, "c": 0.169}, "volume_above_measured_percent": 4.0, "magnetic_order": "ferromagnetic, undecided", "vCPU_hours": 23, "longest_run": "Our DFT code, HSE06 relaxation (4 atoms, 484 k-points, spin-polarised, 4 steps): 22 min on 16 vCPUs (Intel Xeon)"}, {"method": "HSE06+D3", "program": "our DFT code", "values": {"volume": 29.8, "a": 3.504, "c": 5.605}, "minus_measured": {"volume": -0.84, "a": -0.055, "c": 0.018}, "volume_above_measured_percent": -2.8, "magnetic_order": "ferromagnetic, undecided", "vCPU_hours": 8.3, "longest_run": "Our DFT code, HSE06+D3 relaxation (4 atoms, 484 k-points, spin-polarised, 4 steps): 12 min on 16 vCPUs (AMD EPYC)"}, {"method": "HSEsol", "program": "our DFT code", "values": {"volume": 30.49, "a": 3.533, "c": 5.641}, "minus_measured": {"volume": -0.15, "a": -0.026, "c": 0.054}, "volume_above_measured_percent": -0.5, "magnetic_order": "ferromagnetic, undecided", "vCPU_hours": 9.2, "longest_run": "Our DFT code, HSEsol relaxation (4 atoms, 484 k-points, spin-polarised, 4 steps): 10 min on 16 vCPUs (AMD EPYC)"}, {"method": "r²SCAN0", "program": "our DFT code", "values": {"volume": 31.74, "a": 3.568, "c": 5.76}, "minus_measured": {"volume": 1.1, "a": 0.009, "c": 0.173}, "volume_above_measured_percent": 3.6, "magnetic_order": "ferromagnetic, undecided", "vCPU_hours": 10, "longest_run": "Our DFT code, r²SCAN0 relaxation (4 atoms, 484 k-points, spin-polarised, 5 steps): 16 min on 16 vCPUs (AMD EPYC)"}, {"method": "r²SCANh", "program": "our DFT code", "values": {"volume": 31.47, "a": 3.557, "c": 5.744}, "minus_measured": {"volume": 0.83, "a": -0.002, "c": 0.157}, "volume_above_measured_percent": 2.7, "magnetic_order": "ferromagnetic, undecided", "vCPU_hours": 7.7, "longest_run": "Our DFT code, r²SCANh relaxation (4 atoms, 484 k-points, spin-polarised, 4 steps): 14 min on 16 vCPUs (AMD EPYC)"}]}, "without_a_value": [{"methods": ["PBE0 in our DFT code"], "why": "It gave no result. The electrons lost their state as the crystal relaxed in PBE0."}]}